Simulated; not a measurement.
{"formula": "Zn", "space_group": "P6_3/mmc", "property": "Sommerfeld coefficient", "units": {"Sommerfeld coefficient": "mJ/(mol K²)"}, "notes": ["A measured coefficient includes the enhancement of the electrons' mass by phonons and by spin fluctuations.", "The measured volume is a single paper's, mostly at room temperature, and other papers' can differ from it by 1 or 2%.", "A value from a ground state's bands leaves out spin–orbit coupling.", "The starting structure is a measured one from the Crystallography Open Database, with 2 atoms in the primitive cell.", "A method without structure_from relaxed the crystal itself. Its time sums all of its runs on this crystal, with any search of magnetic orders. A method with structure_from starts from that ground state, whose runs its time leaves out, and so does one with relaxed_again_from, which then relaxes the crystal by its own method. Runs on elements and free atoms, which many crystals share, are mostly left out too. Machines differ, so like runs' times can differ severalfold. K-points are counted before symmetry."], "measured": [{"quantity": "Sommerfeld coefficient", "value": 0.64, "conditions": "from the heat capacity", "source": "quoted by Wikipedia"}], "calculated": {"the local density approximation": [{"method": "LDA's bands alone, averaged over about 0.1 eV", "program": "our DFT code", "values": {"Sommerfeld coefficient": 0.421}, "minus_measured": {"Sommerfeld coefficient": -0.219}, "volume_above_measured_percent": -11.4, "vCPU_hours": 0.066, "longest_run": "Our DFT code, LDA relaxation (2 atoms, 9,464 k-points, 9 steps): 21 s on 4 vCPUs (AMD EPYC)"}], "GGAs": [{"method": "AM05's bands alone, averaged over about 0.1 eV", "program": "VASP 6.6.1", "values": {"Sommerfeld coefficient": 0.492}, "minus_measured": {"Sommerfeld coefficient": -0.148}, "volume_above_measured_percent": -6.5}, {"method": "BLYP's bands alone, averaged over about 0.1 eV", "program": "our DFT code", "caution": "Some of these results are doubtful; see the notes after them.", "values": {"Sommerfeld coefficient": 0.617}, "minus_measured": {"Sommerfeld coefficient": -0.023}, "volume_above_measured_percent": 18.7, "vCPU_hours": 0.049, "longest_run": "Our DFT code, BLYP relaxation (2 atoms, 6,875 k-points, 6 steps): 12 s on 4 vCPUs (AMD EPYC)", "notes_on_the_results": {"notes": ["Its relaxation moved far from the starting structure, so its bonding may differ from the real crystal's."]}}, {"method": "PBE's bands alone, averaged over about 0.1 eV", "program": "our DFT code", "values": {"Sommerfeld coefficient": 0.494}, "minus_measured": {"Sommerfeld coefficient": -0.146}, "volume_above_measured_percent": 0.0, "vCPU_hours": 0.042, "longest_run": "Our DFT code, PBE relaxation (2 atoms, 8,750 k-points, 7 steps): 15 s on 4 vCPUs (AMD EPYC)"}, {"method": "PBEsol's bands alone, averaged over about 0.1 eV", "program": "our DFT code", "values": {"Sommerfeld coefficient": 0.444}, "minus_measured": {"Sommerfeld coefficient": -0.196}, "volume_above_measured_percent": -7.2, "vCPU_hours": 0.047, "longest_run": "Our DFT code, PBEsol relaxation (2 atoms, 3,610 k-points, 11 steps): 11 s on 4 vCPUs (AMD EPYC)"}, {"method": "revPBE's bands alone, averaged over about 0.1 eV", "program": "our DFT code", "values": {"Sommerfeld coefficient": 0.487}, "minus_measured": {"Sommerfeld coefficient": -0.153}, "volume_above_measured_percent": 2.9, "vCPU_hours": 0.038, "longest_run": "Our DFT code, revPBE relaxation (2 atoms, 3,610 k-points, 11 steps): 11 s on 4 vCPUs (AMD EPYC)"}, {"method": "RPBE's bands alone, averaged over about 0.1 eV", "program": "our DFT code", "values": {"Sommerfeld coefficient": 0.499}, "minus_measured": {"Sommerfeld coefficient": -0.141}, "volume_above_measured_percent": 5.3, "vCPU_hours": 0.056, "longest_run": "Our DFT code, RPBE relaxation (2 atoms, 8,125 k-points, 16 steps): 25 s on 4 vCPUs (AMD EPYC)"}], "GGAs with dispersion forces": [{"method": "BEEF-vdW's bands alone, averaged over about 0.1 eV", "program": "VASP 6.6.1", "values": {"Sommerfeld coefficient": 0.485}, "minus_measured": {"Sommerfeld coefficient": -0.155}, "volume_above_measured_percent": 5.5}, {"method": "optB86b-vdW's bands alone, averaged over about 0.1 eV", "program": "VASP 6.6.1", "values": {"Sommerfeld coefficient": 0.491}, "minus_measured": {"Sommerfeld coefficient": -0.149}, "volume_above_measured_percent": -2.6}, {"method": "optB88-vdW's bands alone, averaged over about 0.1 eV", "program": "VASP 6.6.1", "values": {"Sommerfeld coefficient": 0.461}, "minus_measured": {"Sommerfeld coefficient": -0.179}, "volume_above_measured_percent": 2.5}, {"method": "PBE+D3's bands alone, averaged over about 0.1 eV", "program": "our DFT code", "values": {"Sommerfeld coefficient": 0.442}, "minus_measured": {"Sommerfeld coefficient": -0.198}, "volume_above_measured_percent": -6.7, "vCPU_hours": 0.051, "longest_run": "Our DFT code, PBE+D3 relaxation (2 atoms, 3,610 k-points, 11 steps): 15 s on 4 vCPUs (AMD EPYC)"}, {"method": "rev-vdW-DF2's bands alone, averaged over about 0.1 eV", "program": "VASP 6.6.1", "values": {"Sommerfeld coefficient": 0.459}, "minus_measured": {"Sommerfeld coefficient": -0.181}, "volume_above_measured_percent": -0.4}, {"method": "revPBE+D3's bands alone, averaged over about 0.1 eV", "program": "our DFT code", "values": {"Sommerfeld coefficient": 0.428}, "minus_measured": {"Sommerfeld coefficient": -0.212}, "volume_above_measured_percent": -9.3, "vCPU_hours": 0.042, "longest_run": "Our DFT code, revPBE+D3 relaxation (2 atoms, 3,610 k-points, 10 steps): 13 s on 4 vCPUs (AMD EPYC)"}, {"method": "rVV10's bands alone, averaged over about 0.1 eV", "program": "VASP 6.6.1", "values": {"Sommerfeld coefficient": 0.471}, "minus_measured": {"Sommerfeld coefficient": -0.169}, "volume_above_measured_percent": 4.8}, {"method": "vdW-DF-cx's bands alone, averaged over about 0.1 eV", "program": "VASP 6.6.1", "values": {"Sommerfeld coefficient": 0.49}, "minus_measured": {"Sommerfeld coefficient": -0.15}, "volume_above_measured_percent": -5.2}, {"method": "vdW-DF2's bands alone, averaged over about 0.1 eV", "program": "VASP 6.6.1", "caution": "Some of these results are doubtful; see the notes after them.", "values": {"Sommerfeld coefficient": 0.67}, "minus_measured": {"Sommerfeld coefficient": 0.03}, "volume_above_measured_percent": 28.9, "notes_on_the_results": {"notes": ["Its relaxation moved far from the starting structure, so its bonding may differ from the real crystal's."]}}, {"method": "vdW-DF3-opt2's bands alone, averaged over about 0.1 eV", "program": "VASP 6.6.1", "values": {"Sommerfeld coefficient": 0.458}, "minus_measured": {"Sommerfeld coefficient": -0.182}, "volume_above_measured_percent": -1.1}], "meta-GGAs": [{"method": "LAK's bands alone, averaged over about 0.1 eV", "program": "VASP 6.6.1", "values": {"Sommerfeld coefficient": 0.484}, "minus_measured": {"Sommerfeld coefficient": -0.156}, "volume_above_measured_percent": 0.3}, {"method": "MS2's bands alone, averaged over about 0.1 eV", "program": "VASP 6.6.1", "values": {"Sommerfeld coefficient": 0.482}, "minus_measured": {"Sommerfeld coefficient": -0.158}, "volume_above_measured_percent": -7.8}, {"method": "OFR2's bands alone, averaged over about 0.1 eV", "program": "VASP 6.6.1", "values": {"Sommerfeld coefficient": 0.482}, "minus_measured": {"Sommerfeld coefficient": -0.158}, "volume_above_measured_percent": -6.6}, {"method": "revTPSS's bands alone, averaged over about 0.1 eV", "program": "VASP 6.6.1", "values": {"Sommerfeld coefficient": 0.437}, "minus_measured": {"Sommerfeld coefficient": -0.203}, "volume_above_measured_percent": -9.2}, {"method": "r²SCAN's bands alone, averaged over about 0.1 eV", "program": "our DFT code", "values": {"Sommerfeld coefficient": 0.431}, "minus_measured": {"Sommerfeld coefficient": -0.209}, "volume_above_measured_percent": -5.8, "vCPU_hours": 0.09, "longest_run": "Our DFT code, r²SCAN relaxation (2 atoms, 3,610 k-points, 12 steps): 25 s on 4 vCPUs (AMD EPYC)"}, {"method": "r²SCAN's bands alone, averaged over about 0.1 eV", "program": "VASP 6.6.1", "values": {"Sommerfeld coefficient": 0.47}, "minus_measured": {"Sommerfeld coefficient": -0.17}, "volume_above_measured_percent": -4.6}, {"method": "r²SCAN+D3's bands alone, averaged over about 0.1 eV", "program": "our DFT code", "values": {"Sommerfeld coefficient": 0.413}, "minus_measured": {"Sommerfeld coefficient": -0.227}, "volume_above_measured_percent": -8.4, "vCPU_hours": 0.072, "longest_run": "Our DFT code, r²SCAN+D3 relaxation (2 atoms, 3,610 k-points, 11 steps): 18 s on 4 vCPUs (AMD EPYC)"}, {"method": "r²SCAN+D4's bands alone, averaged over about 0.1 eV", "program": "our DFT code", "values": {"Sommerfeld coefficient": 0.42}, "minus_measured": {"Sommerfeld coefficient": -0.22}, "volume_above_measured_percent": -7.2, "vCPU_hours": 0.077, "longest_run": "Our DFT code, r²SCAN+D4 relaxation (2 atoms, 3,610 k-points, 11 steps): 23 s on 4 vCPUs (AMD EPYC)"}, {"method": "r²SCAN+rVV10's bands alone, averaged over about 0.1 eV", "program": "our DFT code", "values": {"Sommerfeld coefficient": 0.418}, "minus_measured": {"Sommerfeld coefficient": -0.222}, "volume_above_measured_percent": -7.5, "vCPU_hours": 0.083, "longest_run": "Our DFT code, r²SCAN+rVV10 relaxation (2 atoms, 3,610 k-points, 10 steps): 20 s on 4 vCPUs (AMD EPYC)"}, {"method": "r²SCAN-L's bands alone, averaged over about 0.1 eV", "program": "VASP 6.6.1", "values": {"Sommerfeld coefficient": 0.452}, "minus_measured": {"Sommerfeld coefficient": -0.188}, "volume_above_measured_percent": 0.0}, {"method": "SCAN's bands alone, averaged over about 0.1 eV", "program": "VASP 6.6.1", "values": {"Sommerfeld coefficient": 0.462}, "minus_measured": {"Sommerfeld coefficient": -0.178}, "volume_above_measured_percent": -6.5}]}}